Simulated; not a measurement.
{"formula": "Ca2MgSi2O7", "space_group": "P-42_1m", "property": "permittivity and refractive index", "units": {}, "notes": ["A static permittivity can change greatly with temperature where a phonon is soft.", "An index that is measured with visible or near-infrared light lies above its long-wavelength limit, and the more so the nearer the light is to the gap.", "The starting structure is a calculated one from the Materials Project, with 24 atoms in the primitive cell.", "A method without structure_from relaxed the crystal itself. Its time sums all of its runs on this crystal, with any search of magnetic orders. A method with structure_from starts from that ground state, whose runs its time leaves out, and so does one with relaxed_again_from, which then relaxes the crystal by its own method. Runs on elements and free atoms, which many crystals share, are mostly left out too. Machines differ, so like runs' times can differ severalfold. K-points are counted before symmetry."], "notes_on_several_methods": [{"methods": ["B3LYP", "HSE06", "HSE06+D3", "HSEsol", "PBE0", "r²SCAN0", "r²SCANh"], "note": "The force constants come from a coarser k-mesh than usual, and are corrected by the change that r²SCAN shows between the two."}], "caution": "Some of these results are doubtful; see the notes after them.", "measured": [{"quantity": "static permittivity along c", "value": 7.97, "conditions": "along c, at constant stress, by capacitance measurement, on a single crystal", "source": "Shannon et al., European Journal of Mineralogy, 1992"}, {"quantity": "static permittivity in the basal plane", "value": 11.83, "conditions": "in the basal plane, at constant stress, by capacitance measurement, on a single crystal", "source": "Shannon et al., European Journal of Mineralogy, 1992"}, {"quantity": "refractive index along c", "value": 1.64, "conditions": "for light polarised along c", "source": "quoted by Mindat"}, {"quantity": "refractive index in the basal plane", "value": 1.632, "conditions": "for light polarised in the basal plane", "source": "quoted by Mindat"}], "calculated": {"the local density approximation": [{"method": "LDA", "program": "our DFT code", "structure_from": "LDA", "calculation": "the dielectric response", "qualified_as": {"refractive index along c": "of the electrons alone, at long wavelengths; where the measurement's wavelength isn't given", "refractive index in the basal plane": "of the electrons alone, at long wavelengths; where the measurement's wavelength isn't given"}, "values": {"static permittivity along c": 7.34, "static permittivity in the basal plane": 13.1, "refractive index along c": 1.73, "refractive index in the basal plane": 1.72}, "minus_measured": {"static permittivity along c": -0.63, "static permittivity in the basal plane": 1.3}, "vCPU_hours": 0.36, "longest_run": "Our DFT code, LDA DFPT Γ-point phonons, permittivity and Born charges with their ground state (24 atoms, 45 k-points, 96-point k-mesh for the field's response in a reduced basis): 81 s on 16 vCPUs (AMD EPYC)"}], "GGAs": [{"method": "BLYP, of the electrons alone, at long wavelengths", "program": "our DFT code", "structure_from": "BLYP", "calculation": "the dielectric response", "qualified_as": {"refractive index along c": "where the measurement's wavelength isn't given", "refractive index in the basal plane": "where the measurement's wavelength isn't given"}, "caution": "Some of these results are doubtful; see the notes after them.", "values": {"refractive index along c": 1.69, "refractive index in the basal plane": 1.68}, "vCPU_hours": 0.33, "longest_run": "Our DFT code, BLYP DFPT Γ-point phonons, permittivity and Born charges with their ground state (24 atoms, 24 k-points, 96-point k-mesh for the field's response in a reduced basis): 74 s on 16 vCPUs (AMD EPYC)", "notes_on_the_results": {"notes": ["A vibration at Γ is imaginary, at 29i cm⁻¹, so in BLYP the crystal would distort, unless zero-point motion or heat holds it."]}}, {"method": "PBE", "program": "our DFT code", "structure_from": "PBE", "calculation": "the dielectric response", "qualified_as": {"refractive index along c": "of the electrons alone, at long wavelengths; where the measurement's wavelength isn't given", "refractive index in the basal plane": "of the electrons alone, at long wavelengths; where the measurement's wavelength isn't given"}, "caution": "Some of these results are doubtful; see the notes after them.", "values": {"static permittivity along c": 7.99, "static permittivity in the basal plane": 15.3, "refractive index along c": 1.71, "refractive index in the basal plane": 1.7}, "minus_measured": {"static permittivity along c": 0.02, "static permittivity in the basal plane": 3.5}, "vCPU_hours": 0.47, "longest_run": "Our DFT code, PBE DFPT Γ-point phonons, permittivity and Born charges with their ground state (24 atoms, 45 k-points): 1.8 min on 16 vCPUs (AMD EPYC)"}, {"method": "PBEsol", "program": "our DFT code", "structure_from": "PBEsol", "calculation": "the dielectric response", "qualified_as": {"refractive index along c": "of the electrons alone, at long wavelengths; where the measurement's wavelength isn't given", "refractive index in the basal plane": "of the electrons alone, at long wavelengths; where the measurement's wavelength isn't given"}, "caution": "Some of these results are doubtful; see the notes after them.", "values": {"static permittivity along c": 7.74, "static permittivity in the basal plane": 14.6, "refractive index along c": 1.72, "refractive index in the basal plane": 1.71}, "minus_measured": {"static permittivity along c": -0.23, "static permittivity in the basal plane": 2.8}, "vCPU_hours": 0.49, "longest_run": "Our DFT code, PBEsol DFPT Γ-point phonons, permittivity and Born charges with their ground state (24 atoms, 45 k-points, 96-point k-mesh for the field's response in a reduced basis): 1.8 min on 16 vCPUs (AMD EPYC)"}, {"method": "revPBE", "program": "our DFT code", "structure_from": "revPBE", "calculation": "the dielectric response", "qualified_as": {"refractive index along c": "of the electrons alone, at long wavelengths; where the measurement's wavelength isn't given", "refractive index in the basal plane": "of the electrons alone, at long wavelengths; where the measurement's wavelength isn't given"}, "caution": "Some of these results are doubtful; see the notes after them.", "values": {"static permittivity along c": 8.35, "static permittivity in the basal plane": 16.2, "refractive index along c": 1.7, "refractive index in the basal plane": 1.68}, "minus_measured": {"static permittivity along c": 0.38, "static permittivity in the basal plane": 4.4}, "vCPU_hours": 0.65, "longest_run": "Our DFT code, revPBE DFPT Γ-point phonons, permittivity and Born charges with their ground state (24 atoms, 24 k-points, 96-point k-mesh for the field's response in a reduced basis): 2.5 min on 16 vCPUs (Intel Xeon)"}, {"method": "RPBE", "program": "our DFT code", "structure_from": "RPBE", "calculation": "the dielectric response", "qualified_as": {"refractive index along c": "of the electrons alone, at long wavelengths; where the measurement's wavelength isn't given", "refractive index in the basal plane": "of the electrons alone, at long wavelengths; where the measurement's wavelength isn't given"}, "caution": "Some of these results are doubtful; see the notes after them.", "values": {"static permittivity along c": 8.42, "static permittivity in the basal plane": 16.2, "refractive index along c": 1.69, "refractive index in the basal plane": 1.68}, "minus_measured": {"static permittivity along c": 0.45, "static permittivity in the basal plane": 4.4}, "vCPU_hours": 1.1, "longest_run": "Our DFT code, RPBE DFPT Γ-point phonons, permittivity and Born charges with their ground state (24 atoms, 24 k-points, 96-point k-mesh for the field's response in a reduced basis): 4.3 min on 16 vCPUs (AMD EPYC)"}], "GGAs with dispersion forces": [{"method": "PBE+D3", "program": "our DFT code", "structure_from": "PBE+D3", "calculation": "the dielectric response", "qualified_as": {"refractive index along c": "of the electrons alone, at long wavelengths; where the measurement's wavelength isn't given", "refractive index in the basal plane": "of the electrons alone, at long wavelengths; where the measurement's wavelength isn't given"}, "values": {"static permittivity along c": 7.6, "static permittivity in the basal plane": 13.4, "refractive index along c": 1.71, "refractive index in the basal plane": 1.7}, "minus_measured": {"static permittivity along c": -0.37, "static permittivity in the basal plane": 1.6}, "vCPU_hours": 0.64, "longest_run": "Our DFT code, PBE+D3 DFPT Γ-point phonons, permittivity and Born charges with their ground state (24 atoms, 45 k-points): 2.4 min on 16 vCPUs (Intel Xeon)"}, {"method": "revPBE+D3", "program": "our DFT code", "structure_from": "revPBE+D3", "calculation": "the dielectric response", "qualified_as": {"refractive index along c": "of the electrons alone, at long wavelengths; where the measurement's wavelength isn't given", "refractive index in the basal plane": "of the electrons alone, at long wavelengths; where the measurement's wavelength isn't given"}, "values": {"static permittivity along c": 7.58, "static permittivity in the basal plane": 13.0, "refractive index along c": 1.71, "refractive index in the basal plane": 1.7}, "minus_measured": {"static permittivity along c": -0.39, "static permittivity in the basal plane": 1.2}, "vCPU_hours": 1.3, "longest_run": "Our DFT code, revPBE+D3 DFPT Γ-point phonons, permittivity and Born charges with their ground state (24 atoms, 45 k-points): 4.7 min on 16 vCPUs (AMD EPYC)"}], "meta-GGAs": [{"method": "r²SCAN", "program": "our DFT code", "structure_from": "r²SCAN", "calculation": "the dielectric response", "qualified_as": {"refractive index along c": "of the electrons alone, at long wavelengths; where the measurement's wavelength isn't given", "refractive index in the basal plane": "of the electrons alone, at long wavelengths; where the measurement's wavelength isn't given"}, "values": {"static permittivity along c": 7.14, "static permittivity in the basal plane": 12.5, "refractive index along c": 1.66, "refractive index in the basal plane": 1.66}, "minus_measured": {"static permittivity along c": -0.83, "static permittivity in the basal plane": 0.7}, "vCPU_hours": 1.1, "longest_run": "Our DFT code, r²SCAN DFPT Γ-point phonons, permittivity and Born charges with their ground state (24 atoms, 45 k-points): 4.1 min on 16 vCPUs (AMD EPYC)"}, {"method": "r²SCAN", "program": "VASP 6.6.1", "structure_from": "r²SCAN", "calculation": "the dielectric response", "qualified_as": {"refractive index along c": "of the electrons alone, at long wavelengths; where the measurement's wavelength isn't given", "refractive index in the basal plane": "of the electrons alone, at long wavelengths; where the measurement's wavelength isn't given"}, "notes": ["VASP calculated the response to a field from finite fields, and the vibrations at Γ from displacements in r²SCAN, for the crystal as our DFT code relaxed it."], "values": {"static permittivity along c": 7.06, "static permittivity in the basal plane": 12.3, "refractive index along c": 1.66, "refractive index in the basal plane": 1.65}, "minus_measured": {"static permittivity along c": -0.91, "static permittivity in the basal plane": 0.5}}, {"method": "r²SCAN+D3", "program": "our DFT code", "structure_from": "r²SCAN+D3", "calculation": "the dielectric response", "qualified_as": {"refractive index along c": "of the electrons alone, at long wavelengths; where the measurement's wavelength isn't given", "refractive index in the basal plane": "of the electrons alone, at long wavelengths; where the measurement's wavelength isn't given"}, "values": {"static permittivity along c": 6.99, "static permittivity in the basal plane": 11.8, "refractive index along c": 1.67, "refractive index in the basal plane": 1.66}, "minus_measured": {"static permittivity along c": -0.98, "static permittivity in the basal plane": 0.0}, "vCPU_hours": 0.9, "longest_run": "Our DFT code, r²SCAN+D3 DFPT Γ-point phonons, permittivity and Born charges with their ground state (24 atoms, 45 k-points): 3.4 min on 16 vCPUs (AMD EPYC)"}, {"method": "r²SCAN+D4", "program": "our DFT code", "structure_from": "r²SCAN+D4", "calculation": "the dielectric response", "values": {"static permittivity along c": 7.05, "static permittivity in the basal plane": 12.1}, "minus_measured": {"static permittivity along c": -0.92, "static permittivity in the basal plane": 0.3}, "vCPU_hours": 2.9, "longest_run": "Our DFT code, r²SCAN+D4 finite-difference Γ-point phonons with their ground state (24 atoms, 45 k-points): 10 min on 16 vCPUs (AMD EPYC)", "time_is_shared_with": ["r²SCAN, of the electrons alone, at long wavelengths"]}, {"method": "r²SCAN+rVV10", "program": "our DFT code", "structure_from": "r²SCAN+rVV10", "calculation": "the dielectric response", "values": {"static permittivity along c": 6.99, "static permittivity in the basal plane": 11.7}, "minus_measured": {"static permittivity along c": -0.98, "static permittivity in the basal plane": -0.1}, "vCPU_hours": 5.8, "longest_run": "Our DFT code, r²SCAN+rVV10 finite-difference Γ-point phonons with their ground state (24 atoms, 45 k-points): 21 min on 16 vCPUs (Intel Xeon)", "time_is_shared_with": ["r²SCAN, of the electrons alone, at long wavelengths"]}, {"method": "r²SCAN, of the electrons alone, at long wavelengths", "program": "our DFT code", "structure_from": "r²SCAN+rVV10", "calculation": "the dielectric response", "qualified_as": {"refractive index along c": "where the measurement's wavelength isn't given", "refractive index in the basal plane": "where the measurement's wavelength isn't given"}, "values": {"refractive index along c": 1.67, "refractive index in the basal plane": 1.66}, "vCPU_hours": 5.8, "longest_run": "Our DFT code, r²SCAN+rVV10 finite-difference Γ-point phonons with their ground state (24 atoms, 45 k-points): 21 min on 16 vCPUs (Intel Xeon)", "time_is_shared_with": ["r²SCAN+rVV10"]}, {"method": "r²SCAN, of the electrons alone, at long wavelengths", "program": "our DFT code", "structure_from": "r²SCAN+D4", "calculation": "the dielectric response", "qualified_as": {"refractive index along c": "where the measurement's wavelength isn't given", "refractive index in the basal plane": "where the measurement's wavelength isn't given"}, "values": {"refractive index along c": 1.67, "refractive index in the basal plane": 1.66}, "vCPU_hours": 2.9, "longest_run": "Our DFT code, r²SCAN+D4 finite-difference Γ-point phonons with their ground state (24 atoms, 45 k-points): 10 min on 16 vCPUs (AMD EPYC)", "time_is_shared_with": ["r²SCAN+D4"]}], "hybrid functionals": [{"method": "B3LYP", "program": "our DFT code", "structure_from": "B3LYP", "calculation": "the dielectric response", "qualified_as": {"refractive index along c": "of the electrons alone, at long wavelengths; where the measurement's wavelength isn't given", "refractive index in the basal plane": "of the electrons alone, at long wavelengths; where the measurement's wavelength isn't given"}, "caution": "Some of these results are doubtful; see the notes after them.", "values": {"static permittivity along c": 7.34, "static permittivity in the basal plane": 14.1, "refractive index along c": 1.63, "refractive index in the basal plane": 1.62}, "minus_measured": {"static permittivity along c": -0.63, "static permittivity in the basal plane": 2.3}, "vCPU_hours": 6.5, "longest_run": "Our DFT code, B3LYP DFPT Γ-point phonons with their ground state (24 atoms, 16 k-points): 15 min on 16 vCPUs (AMD EPYC)"}, {"method": "HSE06", "program": "our DFT code", "structure_from": "HSE06", "calculation": "the dielectric response", "qualified_as": {"refractive index along c": "of the electrons alone, at long wavelengths; where the measurement's wavelength isn't given", "refractive index in the basal plane": "of the electrons alone, at long wavelengths; where the measurement's wavelength isn't given"}, "caution": "Some of these results are doubtful; see the notes after them.", "values": {"static permittivity along c": 7.25, "static permittivity in the basal plane": 13.7, "refractive index along c": 1.63, "refractive index in the basal plane": 1.62}, "minus_measured": {"static permittivity along c": -0.72, "static permittivity in the basal plane": 1.9}, "vCPU_hours": 11, "longest_run": "Our DFT code, HSE06 DFPT Γ-point phonons with their ground state (24 atoms, 16 k-points): 31 min on 16 vCPUs (Intel Xeon)", "notes_on_the_results": {"notes": ["The lowest frequency is too near zero to tell whether the crystal would distort, since for such a vibration a real one under 20 cm⁻¹ can't be told from an imaginary one."]}}, {"method": "HSE06+D3", "program": "our DFT code", "structure_from": "HSE06+D3", "calculation": "the dielectric response", "qualified_as": {"refractive index along c": "of the electrons alone, at long wavelengths; where the measurement's wavelength isn't given", "refractive index in the basal plane": "of the electrons alone, at long wavelengths; where the measurement's wavelength isn't given"}, "values": {"static permittivity along c": 6.86, "static permittivity in the basal plane": 11.9, "refractive index along c": 1.64, "refractive index in the basal plane": 1.63}, "minus_measured": {"static permittivity along c": -1.11, "static permittivity in the basal plane": 0.1}, "vCPU_hours": 6.1, "longest_run": "Our DFT code, HSE06+D3 DFPT Γ-point phonons with their ground state (24 atoms, 16 k-points): 15 min on 16 vCPUs (Intel Xeon)"}, {"method": "HSEsol", "program": "our DFT code", "structure_from": "HSEsol", "calculation": "the dielectric response", "qualified_as": {"refractive index along c": "of the electrons alone, at long wavelengths; where the measurement's wavelength isn't given", "refractive index in the basal plane": "of the electrons alone, at long wavelengths; where the measurement's wavelength isn't given"}, "caution": "Some of these results are doubtful; see the notes after them.", "values": {"static permittivity along c": 7.07, "static permittivity in the basal plane": 13.2, "refractive index along c": 1.64, "refractive index in the basal plane": 1.64}, "minus_measured": {"static permittivity along c": -0.9, "static permittivity in the basal plane": 1.4}, "vCPU_hours": 7.3, "longest_run": "Our DFT code, HSEsol DFPT Γ-point phonons with their ground state (24 atoms, 16 k-points): 19 min on 16 vCPUs (AMD EPYC)", "notes_on_the_results": {"notes": ["The lowest frequency is too near zero to tell whether the crystal would distort, since for such a vibration a real one under 20 cm⁻¹ can't be told from an imaginary one."]}}, {"method": "PBE0", "program": "our DFT code", "structure_from": "PBE0", "calculation": "the dielectric response", "qualified_as": {"refractive index along c": "of the electrons alone, at long wavelengths; where the measurement's wavelength isn't given", "refractive index in the basal plane": "of the electrons alone, at long wavelengths; where the measurement's wavelength isn't given"}, "caution": "Some of these results are doubtful; see the notes after them.", "values": {"static permittivity along c": 7.22, "static permittivity in the basal plane": 13.7, "refractive index along c": 1.63, "refractive index in the basal plane": 1.62}, "minus_measured": {"static permittivity along c": -0.75, "static permittivity in the basal plane": 1.9}, "vCPU_hours": 6.3, "longest_run": "Our DFT code, PBE0 DFPT Γ-point phonons with their ground state (24 atoms, 16 k-points): 15 min on 16 vCPUs (AMD EPYC)", "notes_on_the_results": {"notes": ["The lowest frequency is too near zero to tell whether the crystal would distort, since for such a vibration a real one under 20 cm⁻¹ can't be told from an imaginary one."]}}, {"method": "r²SCAN0", "program": "our DFT code", "structure_from": "r²SCAN0", "calculation": "the dielectric response", "qualified_as": {"refractive index along c": "of the electrons alone, at long wavelengths; where the measurement's wavelength isn't given", "refractive index in the basal plane": "of the electrons alone, at long wavelengths; where the measurement's wavelength isn't given"}, "values": {"static permittivity along c": 6.74, "static permittivity in the basal plane": 11.8, "refractive index along c": 1.61, "refractive index in the basal plane": 1.61}, "minus_measured": {"static permittivity along c": -1.23, "static permittivity in the basal plane": 0.0}, "vCPU_hours": 15, "longest_run": "Our DFT code, r²SCAN0 DFPT Γ-point phonons with their ground state (24 atoms, 16 k-points): 49 min on 16 vCPUs (Intel Xeon)"}, {"method": "r²SCANh", "program": "our DFT code", "structure_from": "r²SCANh", "calculation": "the dielectric response", "qualified_as": {"refractive index along c": "of the electrons alone, at long wavelengths; where the measurement's wavelength isn't given", "refractive index in the basal plane": "of the electrons alone, at long wavelengths; where the measurement's wavelength isn't given"}, "values": {"static permittivity along c": 6.96, "static permittivity in the basal plane": 12.2, "refractive index along c": 1.64, "refractive index in the basal plane": 1.63}, "minus_measured": {"static permittivity along c": -1.01, "static permittivity in the basal plane": 0.4}, "vCPU_hours": 12, "longest_run": "Our DFT code, r²SCANh DFPT Γ-point phonons with their ground state (24 atoms, 16 k-points): 32 min on 16 vCPUs (Intel Xeon)"}]}, "notes_on_the_results": {"notes_on_several_methods": [{"methods": ["PBE", "PBEsol", "revPBE", "RPBE", "B3LYP"], "note": "No mean frequency of the polar vibrations is given, since the lowest vibration came out imaginary."}, {"methods": ["PBE", "PBEsol", "revPBE", "RPBE", "B3LYP"], "note": "The lowest frequency is too near zero to tell whether the crystal would distort, since for such a vibration a real one under 26 cm⁻¹ can't be told from an imaginary one."}]}}